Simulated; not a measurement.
{"formula": "FeSb2O4", "space_group": "P4_2/mbc", "property": "cell", "units": {"volume": "Å³ per atom", "a": "Å", "c": "Å"}, "notes": ["The measured volume is a single paper's, mostly at room temperature, and other papers' can differ from it by 1 or 2%.", "A calculated cell leaves out zero-point and thermal expansion, unless its method names them.", "The starting structure is a measured one from the Crystallography Open Database, with 28 atoms in the primitive cell.", "The ground states with a U are in r²SCAN+U (U = 2.5 eV on Fe) and PBE+U (U = 3.5 eV on Fe).", "Each ground state has the lowest of a few collinear magnetic orders, which needn't be the real crystal's.", "A method without structure_from relaxed the crystal itself. Its time sums all of its runs on this crystal, with any search of magnetic orders. A method with structure_from starts from that ground state, whose runs its time leaves out, and so does one with relaxed_again_from, which then relaxes the crystal by its own method. Runs on elements and free atoms, which many crystals share, are mostly left out too. Machines differ, so like runs' times can differ severalfold. K-points are counted before symmetry."], "notes_on_several_methods": [{"methods": ["LDA", "AM05", "BLYP", "PBEsol", "optB86b-vdW", "rev-vdW-DF2", "rVV10", "vdW-DF-cx", "vdW-DF2", "vdW-DF3-opt2", "revTPSS", "r²SCAN+rVV10"], "note": "The ground state's runs didn't search the filling of the open d or f shell, so a state of lower energy, perhaps with a gap, may have been missed."}], "caution": "Some of these results are doubtful; see the notes after them.", "measured": [{"quantity": "volume", "value": 15.58, "conditions": "at an unlisted temperature", "source": "Tschermaks Mineralogische und Petrographische Mitteilungen 22, 236, 1975; COD 9009583"}, {"quantity": "a", "value": 8.59, "conditions": "at an unlisted temperature", "source": "Tschermaks Mineralogische und Petrographische Mitteilungen 22, 236, 1975; COD 9009583"}, {"quantity": "c", "value": 5.913, "conditions": "at an unlisted temperature", "source": "Tschermaks Mineralogische und Petrographische Mitteilungen 22, 236, 1975; COD 9009583"}], "calculated": {"the local density approximation": [{"method": "LDA", "program": "our DFT code", "values": {"volume": 12.7, "a": 7.988, "c": 5.574}, "minus_measured": {"volume": -2.88, "a": -0.602, "c": -0.339}, "volume_above_measured_percent": -18.5, "magnetic_order": "ferromagnetic, undecided", "vCPU_hours": 4.2, "longest_run": "Our DFT code, LDA relaxation (28 atoms, 175 k-points, spin-polarised, 8 steps): 3.3 min on 16 vCPUs (AMD EPYC)"}], "GGAs": [{"method": "AM05", "program": "VASP 6.6.1", "values": {"volume": 15.22}, "minus_measured": {"volume": -0.36}, "volume_above_measured_percent": -2.3, "magnetic_order": "antiferromagnetic"}, {"method": "BLYP", "program": "our DFT code", "values": {"volume": 17.25, "a": 8.917, "c": 6.075}, "minus_measured": {"volume": 1.67, "a": 0.327, "c": 0.162}, "volume_above_measured_percent": 10.7, "magnetic_order": "antiferromagnetic", "vCPU_hours": 2.7, "longest_run": "Our DFT code, BLYP relaxation (56 atoms, 36 k-points, spin-polarised, 8 steps): 1.8 min on 16 vCPUs (AMD EPYC)"}, {"method": "PBE", "program": "our DFT code", "values": {"volume": 16.09}, "minus_measured": {"volume": 0.51}, "volume_above_measured_percent": 3.3, "magnetic_order": "antiferromagnetic", "vCPU_hours": 5.4, "longest_run": "Our DFT code, PBE relaxation (56 atoms, 54 k-points, spin-polarised, 9 steps): 2.7 min on 16 vCPUs (AMD EPYC)"}, {"method": "PBEsol", "program": "our DFT code", "values": {"volume": 14.85}, "minus_measured": {"volume": -0.73}, "volume_above_measured_percent": -4.7, "magnetic_order": "antiferromagnetic", "vCPU_hours": 7.1, "longest_run": "Our DFT code, PBEsol relaxation (56 atoms, 54 k-points, spin-polarised, 10 steps): 3.8 min on 16 vCPUs (Intel Xeon)"}, {"method": "revPBE", "program": "our DFT code", "values": {"volume": 16.81}, "minus_measured": {"volume": 1.23}, "volume_above_measured_percent": 7.9, "magnetic_order": "antiferromagnetic", "vCPU_hours": 5.1, "longest_run": "Our DFT code, revPBE single point with band energies (28 atoms, 90 k-points, bands at 123 k-points, spin-polarised): 3.1 min on 16 vCPUs (AMD EPYC)"}, {"method": "RPBE", "program": "our DFT code", "values": {"volume": 17.09}, "minus_measured": {"volume": 1.51}, "volume_above_measured_percent": 9.7, "magnetic_order": "antiferromagnetic", "vCPU_hours": 5.7, "longest_run": "Our DFT code, RPBE single point (56 atoms, 100 k-points, spin-polarised): 2.2 min on 16 vCPUs (Intel Xeon)"}], "GGAs with dispersion forces": [{"method": "BEEF-vdW", "program": "VASP 6.6.1", "values": {"volume": 16.49}, "minus_measured": {"volume": 0.91}, "volume_above_measured_percent": 5.8, "magnetic_order": "antiferromagnetic"}, {"method": "optB86b-vdW", "program": "VASP 6.6.1", "values": {"volume": 15.27}, "minus_measured": {"volume": -0.31}, "volume_above_measured_percent": -2.0, "magnetic_order": "antiferromagnetic"}, {"method": "optB88-vdW", "program": "VASP 6.6.1", "values": {"volume": 15.59}, "minus_measured": {"volume": 0.01}, "volume_above_measured_percent": 0.1, "magnetic_order": "antiferromagnetic"}, {"method": "PBE+D3", "program": "our DFT code", "caution": "Some of these results are doubtful; see the notes after them.", "values": {"volume": 15.9}, "minus_measured": {"volume": 0.32}, "volume_above_measured_percent": 2.0, "magnetic_order": "antiferromagnetic", "vCPU_hours": 4.9, "longest_run": "Our DFT code, PBE+D3 relaxation (56 atoms, 54 k-points, spin-polarised, 9 steps): 3.0 min on 16 vCPUs (Intel Xeon)"}, {"method": "rev-vdW-DF2", "program": "VASP 6.6.1", "values": {"volume": 15.4}, "minus_measured": {"volume": -0.18}, "volume_above_measured_percent": -1.2, "magnetic_order": "antiferromagnetic"}, {"method": "revPBE+D3", "program": "our DFT code", "caution": "Some of these results are doubtful; see the notes after them.", "values": {"volume": 15.76}, "minus_measured": {"volume": 0.18}, "volume_above_measured_percent": 1.2, "magnetic_order": "antiferromagnetic", "vCPU_hours": 6.2, "longest_run": "Our DFT code, revPBE+D3 relaxation (56 atoms, 75 k-points, spin-polarised, 9 steps): 4.3 min on 16 vCPUs (Intel Xeon)"}, {"method": "rVV10", "program": "VASP 6.6.1", "values": {"volume": 15.84, "a": 8.628, "c": 5.959}, "minus_measured": {"volume": 0.26, "a": 0.038, "c": 0.046}, "volume_above_measured_percent": 1.7, "magnetic_order": "antiferromagnetic"}, {"method": "vdW-DF-cx", "program": "VASP 6.6.1", "values": {"volume": 14.85, "a": 8.47, "c": 5.795}, "minus_measured": {"volume": -0.73, "a": -0.12, "c": -0.118}, "volume_above_measured_percent": -4.7, "magnetic_order": "antiferromagnetic"}, {"method": "vdW-DF2", "program": "VASP 6.6.1", "values": {"volume": 17.29, "a": 8.891, "c": 6.125}, "minus_measured": {"volume": 1.71, "a": 0.301, "c": 0.212}, "volume_above_measured_percent": 11.0, "magnetic_order": "antiferromagnetic"}, {"method": "vdW-DF3-opt2", "program": "VASP 6.6.1", "values": {"volume": 15.19, "a": 8.529, "c": 5.844}, "minus_measured": {"volume": -0.39, "a": -0.061, "c": -0.069}, "volume_above_measured_percent": -2.5, "magnetic_order": "antiferromagnetic"}], "meta-GGAs": [{"method": "LAK", "program": "VASP 6.6.1", "values": {"volume": 16.49, "a": 8.789, "c": 5.976}, "minus_measured": {"volume": 0.91, "a": 0.199, "c": 0.063}, "volume_above_measured_percent": 5.8, "magnetic_order": "antiferromagnetic"}, {"method": "MS2", "program": "VASP 6.6.1", "values": {"volume": 13.86, "a": 8.125, "c": 5.879}, "minus_measured": {"volume": -1.72, "a": -0.465, "c": -0.034}, "volume_above_measured_percent": -11.1, "magnetic_order": "none"}, {"method": "r²SCAN", "program": "our DFT code", "values": {"volume": 15.75, "a": 8.658, "c": 5.882}, "minus_measured": {"volume": 0.17, "a": 0.068, "c": -0.031}, "volume_above_measured_percent": 1.0, "magnetic_order": "antiferromagnetic", "vCPU_hours": 39, "longest_run": "Our DFT code, r²SCAN single point (28 atoms, 192 k-points, spin-polarised): 31 min on 16 vCPUs (Intel Xeon)"}, {"method": "r²SCAN+D3", "program": "our DFT code", "caution": "Some of these results are doubtful; see the notes after them.", "values": {"volume": 15.44, "a": 8.594, "c": 5.854}, "minus_measured": {"volume": -0.14, "a": 0.004, "c": -0.059}, "volume_above_measured_percent": -0.9, "magnetic_order": "antiferromagnetic, undecided", "vCPU_hours": 34, "longest_run": "Our DFT code, r²SCAN+D3 relaxation (28 atoms, 250 k-points, spin-polarised, 8 steps): 21 min on 32 vCPUs (Intel Xeon)"}, {"method": "r²SCAN+D4", "program": "our DFT code", "values": {"volume": 15.47, "a": 8.601, "c": 5.858}, "minus_measured": {"volume": -0.11, "a": 0.011, "c": -0.055}, "volume_above_measured_percent": -0.7, "magnetic_order": "antiferromagnetic, undecided", "vCPU_hours": 22, "longest_run": "Our DFT code, r²SCAN+D4 relaxation (28 atoms, 250 k-points, spin-polarised, 8 steps): 20 min on 32 vCPUs (AMD EPYC)"}, {"method": "r²SCAN+rVV10", "program": "our DFT code", "values": {"volume": 15.36, "a": 8.578, "c": 5.847}, "minus_measured": {"volume": -0.22, "a": -0.012, "c": -0.066}, "volume_above_measured_percent": -1.4, "magnetic_order": "antiferromagnetic", "vCPU_hours": 20, "longest_run": "Our DFT code, r²SCAN+rVV10 single point (56 atoms, 24 k-points, spin-polarised, light settings): 29 min on 16 vCPUs (Intel Xeon)"}], "functionals with a Hubbard U": [{"method": "PBE+U", "program": "our DFT code", "values": {"volume": 16.77, "a": 8.816, "c": 6.042}, "minus_measured": {"volume": 1.19, "a": 0.226, "c": 0.129}, "volume_above_measured_percent": 7.6, "magnetic_order": "antiferromagnetic", "vCPU_hours": 1.6, "longest_run": "Our DFT code, PBE+U search for the lowest filling of the orbitals (28 atoms, 8 k-points, spin-polarised, light settings): 87 s on 4 vCPUs (AMD EPYC)"}, {"method": "r²SCAN+U", "program": "our DFT code", "values": {"volume": 15.97, "a": 8.694, "c": 5.916}, "minus_measured": {"volume": 0.39, "a": 0.104, "c": 0.003}, "volume_above_measured_percent": 2.5, "magnetic_order": "antiferromagnetic", "vCPU_hours": 2.5, "longest_run": "Our DFT code, r²SCAN+U search for the lowest filling of the orbitals (28 atoms, 8 k-points, spin-polarised, light settings): 15 min on 4 vCPUs (AMD EPYC)"}], "hybrid functionals": [{"method": "B3LYP", "program": "our DFT code", "values": {"volume": 16.88, "a": 8.862, "c": 6.019}, "minus_measured": {"volume": 1.3, "a": 0.272, "c": 0.106}, "volume_above_measured_percent": 8.4, "magnetic_order": "antiferromagnetic", "vCPU_hours": 50, "longest_run": "Our DFT code, r²SCAN single point (28 atoms, 192 k-points, spin-polarised): 31 min on 16 vCPUs (Intel Xeon)"}, {"method": "HSE06", "program": "our DFT code", "values": {"volume": 16.05, "a": 8.712, "c": 5.921}, "minus_measured": {"volume": 0.47, "a": 0.122, "c": 0.008}, "volume_above_measured_percent": 3.0, "magnetic_order": "antiferromagnetic", "vCPU_hours": 51, "longest_run": "Our DFT code, r²SCAN single point (28 atoms, 192 k-points, spin-polarised): 31 min on 16 vCPUs (Intel Xeon)"}, {"method": "HSE06+D3", "program": "our DFT code", "caution": "Some of these results are doubtful; see the notes after them.", "values": {"volume": 15.3, "a": 8.554, "c": 5.856}, "minus_measured": {"volume": -0.28, "a": -0.036, "c": -0.057}, "volume_above_measured_percent": -1.8, "magnetic_order": "antiferromagnetic", "vCPU_hours": 56, "longest_run": "Our DFT code, r²SCAN+rVV10 single point (56 atoms, 24 k-points, spin-polarised, light settings): 29 min on 16 vCPUs (Intel Xeon)"}, {"method": "HSEsol", "program": "our DFT code", "values": {"volume": 15.33, "a": 8.567, "c": 5.848}, "minus_measured": {"volume": -0.25, "a": -0.023, "c": -0.065}, "volume_above_measured_percent": -1.6, "magnetic_order": "antiferromagnetic", "vCPU_hours": 66, "longest_run": "Our DFT code, r²SCAN single point (28 atoms, 192 k-points, spin-polarised): 31 min on 16 vCPUs (Intel Xeon)"}, {"method": "PBE0", "program": "our DFT code", "values": {"volume": 16.02, "a": 8.704, "c": 5.919}, "minus_measured": {"volume": 0.44, "a": 0.114, "c": 0.006}, "volume_above_measured_percent": 2.8, "magnetic_order": "antiferromagnetic", "vCPU_hours": 56, "longest_run": "Our DFT code, r²SCAN single point (28 atoms, 192 k-points, spin-polarised): 31 min on 16 vCPUs (Intel Xeon)"}, {"method": "r²SCAN0", "program": "our DFT code", "values": {"volume": 15.64, "a": 8.645, "c": 5.859}, "minus_measured": {"volume": 0.06, "a": 0.055, "c": -0.054}, "volume_above_measured_percent": 0.4, "magnetic_order": "antiferromagnetic", "vCPU_hours": 49, "longest_run": "Our DFT code, r²SCAN single point (28 atoms, 192 k-points, spin-polarised): 31 min on 16 vCPUs (Intel Xeon)"}, {"method": "r²SCANh", "program": "our DFT code", "values": {"volume": 15.73, "a": 8.658, "c": 5.876}, "minus_measured": {"volume": 0.15, "a": 0.068, "c": -0.037}, "volume_above_measured_percent": 0.9, "magnetic_order": "antiferromagnetic", "vCPU_hours": 52, "longest_run": "Our DFT code, r²SCAN single point (28 atoms, 192 k-points, spin-polarised): 31 min on 16 vCPUs (Intel Xeon)"}]}, "without_a_value": [{"methods": ["SCAN in VASP"], "why": "Our set-up doesn't run it."}, {"methods": ["r²SCAN-L in VASP"], "why": "Our set-up doesn't run it."}, {"methods": ["OFR2 in VASP"], "why": "Our set-up doesn't run it."}], "notes_on_the_results": {"notes_on_several_methods": [{"methods": ["AM05", "PBE", "PBEsol", "revPBE", "RPBE", "BEEF-vdW", "optB86b-vdW", "optB88-vdW", "PBE+D3", "rev-vdW-DF2", "revPBE+D3"], "note": "Its relaxed structure has space group Pbam."}, {"methods": ["PBE+D3", "revPBE+D3", "r²SCAN+D3", "HSE06+D3"], "note": "D3's coefficients change steeply with this crystal's size, which may have given it a false cell, energy, modulus or magnetic order."}]}}